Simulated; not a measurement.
{"formula": "FeSi", "space_group": "P2_13", "property": "magnetic order and moments", "units": {}, "notes": ["The starting structure is a calculated one from the Materials Project, with 8 atoms in the primitive cell.", "Each ground state has the lowest of a few collinear magnetic orders, which needn't be the real crystal's.", "A method without structure_from relaxed the crystal itself. Its time sums all of its runs on this crystal, with any search of magnetic orders. A method with structure_from starts from that ground state, whose runs its time leaves out, and so does one with relaxed_again_from, which then relaxes the crystal by its own method. Runs on elements and free atoms, which many crystals share, are mostly left out too. Machines differ, so like runs' times can differ severalfold. K-points are counted before symmetry."], "measured": [{"quantity": "magnetic order", "value": "none", "conditions": "down to 1.8 K, by magnetic susceptibility and specific heat, on single crystals", "source": "Fang et al., arXiv:1804.02036, 2018"}], "calculated": {"the local density approximation": [{"method": "LDA, among collinear orders", "program": "our DFT code", "values": {"magnetic order": "none"}, "vCPU_hours": 1.5, "longest_run": "Our DFT code, LDA single point (8 atoms, 432 k-points, spin-polarised, light settings): 2.5 min on 4 vCPUs (Intel Xeon)"}], "GGAs": [{"method": "AM05, among collinear orders", "program": "VASP 6.6.1", "values": {"magnetic order": "none"}}, {"method": "BLYP, among collinear orders", "program": "our DFT code", "values": {"magnetic order": "none"}, "vCPU_hours": 5.8, "longest_run": "Our DFT code, BLYP single point (16 atoms, 216 k-points, spin-polarised, light settings): 5.6 min on 16 vCPUs (Intel Xeon)"}, {"method": "PBE, among collinear orders", "program": "VASP 6.6.1", "values": {"magnetic order": "none"}}, {"method": "PBE, among collinear orders", "program": "our DFT code", "values": {"magnetic order": "none"}, "vCPU_hours": 4.7, "longest_run": "Our DFT code, PBE single point (16 atoms, 6×6×6 k-mesh, spin-polarised, light settings): 4.5 min on 16 vCPUs (Intel Xeon)"}, {"method": "PBEsol, among collinear orders", "program": "our DFT code", "values": {"magnetic order": "none"}, "vCPU_hours": 2.5, "longest_run": "Our DFT code, PBEsol single point (16 atoms, 216 k-points, spin-polarised, light settings): 5.1 min on 16 vCPUs (Intel Xeon)"}, {"method": "PBEsol, among collinear orders", "program": "VASP 6.6.1", "values": {"magnetic order": "none"}}, {"method": "revPBE, among collinear orders", "program": "our DFT code", "values": {"magnetic order": "none"}, "vCPU_hours": 5.9, "longest_run": "Our DFT code, revPBE single point (16 atoms, 216 k-points, spin-polarised, light settings): 5.5 min on 16 vCPUs (Intel Xeon)"}, {"method": "RPBE, among collinear orders", "program": "our DFT code", "values": {"magnetic order": "none"}, "vCPU_hours": 7.3, "longest_run": "Our DFT code, RPBE single point (16 atoms, 216 k-points, spin-polarised, light settings): 7.8 min on 16 vCPUs (Intel Xeon)"}], "GGAs with dispersion forces": [{"method": "BEEF-vdW, among collinear orders", "program": "VASP 6.6.1", "values": {"magnetic order": "none"}}, {"method": "optB86b-vdW, among collinear orders", "program": "VASP 6.6.1", "values": {"magnetic order": "none"}}, {"method": "optB88-vdW, among collinear orders", "program": "VASP 6.6.1", "values": {"magnetic order": "none"}}, {"method": "PBE+D3, among collinear orders", "program": "our DFT code", "values": {"magnetic order": "none"}, "vCPU_hours": 2.3, "longest_run": "Our DFT code, PBE+D3 relaxation (8 atoms, 432 k-points, spin-polarised, 8 steps): 5.2 min on 4 vCPUs (Intel Xeon)"}, {"method": "rev-vdW-DF2, among collinear orders", "program": "VASP 6.6.1", "values": {"magnetic order": "none"}}, {"method": "revPBE+D3, among collinear orders", "program": "our DFT code", "values": {"magnetic order": "none"}, "vCPU_hours": 2.1, "longest_run": "Our DFT code, revPBE+D3 single point (16 atoms, 6×6×6 k-mesh, spin-polarised, light settings): 5.1 min on 4 vCPUs (Intel Xeon)"}, {"method": "rVV10, among collinear orders", "program": "VASP 6.6.1", "values": {"magnetic order": "none"}}, {"method": "vdW-DF-cx, among collinear orders", "program": "VASP 6.6.1", "values": {"magnetic order": "none"}}, {"method": "vdW-DF2, among collinear orders", "program": "VASP 6.6.1", "values": {"magnetic order": "none"}}, {"method": "vdW-DF3-opt2, among collinear orders", "program": "VASP 6.6.1", "values": {"magnetic order": "none"}}], "meta-GGAs": [{"method": "LAK, among collinear orders", "program": "VASP 6.6.1", "caution": "Some of these results are doubtful; see the notes after them.", "values": {"magnetic order": "antiferromagnetic"}, "notes_on_the_results": {"notes": ["By our own fit to the orders' energies, the couplings compete. So a non-collinear order, which this search leaves out, may be lower."]}}, {"method": "MS2, among collinear orders", "program": "VASP 6.6.1", "values": {"magnetic order": "none"}}, {"method": "OFR2, among collinear orders", "program": "VASP 6.6.1", "values": {"magnetic order": "none"}}, {"method": "revTPSS, among collinear orders", "program": "VASP 6.6.1", "values": {"magnetic order": "none"}}, {"method": "r²SCAN+D3, among collinear orders", "program": "our DFT code", "values": {"magnetic order": "none"}, "vCPU_hours": 9.5, "longest_run": "Our DFT code, r²SCAN+D3 single point (16 atoms, 216 k-points, spin-polarised, light settings): 11 min on 16 vCPUs (Intel Xeon)"}, {"method": "r²SCAN+D4, among collinear orders", "program": "our DFT code", "qualified_as": {"magnetic order": "with moments that are too faint to trust"}, "values": {"magnetic order": "antiferromagnetic"}, "vCPU_hours": 14, "longest_run": "Our DFT code, r²SCAN+D4 relaxation (8 atoms, 250 k-points, spin-polarised, 8 steps): 6.9 min on 16 vCPUs (Intel Xeon)"}, {"method": "r²SCAN+rVV10, among collinear orders", "program": "our DFT code", "qualified_as": {"magnetic order": "undecided"}, "notes": ["In our tests, without rVV10, r²SCAN made most magnetic metals' net moments too large, a few by over half. A weak moment can be several times too large, and even a large one may not be real."], "values": {"magnetic order": "antiferromagnetic"}, "vCPU_hours": 15, "longest_run": "Our DFT code, r²SCAN+rVV10 relaxation (16 atoms, 216 k-points, spin-polarised, 7 steps): 10 min on 16 vCPUs (Intel Xeon)"}, {"method": "r²SCAN, among collinear orders", "program": "our DFT code", "qualified_as": {"magnetic order": "undecided"}, "notes": ["In our tests r²SCAN made most magnetic metals' net moments too large, a few by over half. A weak moment can be several times too large, and even a large one may not be real."], "values": {"magnetic order": "antiferromagnetic"}, "vCPU_hours": 13, "longest_run": "Our DFT code, r²SCAN relaxation (16 atoms, 180 k-points, spin-polarised, 10 steps): 6.3 min on 16 vCPUs (Intel Xeon)"}, {"method": "r²SCAN, among collinear orders", "program": "VASP 6.6.1", "qualified_as": {"magnetic order": "undecided"}, "notes": ["In our tests r²SCAN made most magnetic metals' net moments too large, a few by over half. A weak moment can be several times too large, and even a large one may not be real."], "values": {"magnetic order": "antiferromagnetic"}}, {"method": "r²SCAN-L, among collinear orders", "program": "VASP 6.6.1", "values": {"magnetic order": "none"}}], "hybrid functionals": [{"method": "B3LYP, among a few collinear orders from r²SCAN's search", "program": "our DFT code", "qualified_as": {"magnetic order": "its energy against the other sort of order wasn't established"}, "values": {"magnetic order": "antiferromagnetic"}, "vCPU_hours": 56, "longest_run": "Our DFT code, B3LYP relaxation (16 atoms, 64 k-points, spin-polarised, 8 steps): 32 min on 16 vCPUs (AMD EPYC)"}, {"method": "HSE06+D3, among a few collinear orders from r²SCAN's search", "program": "our DFT code", "qualified_as": {"magnetic order": "its energy against the other sort of order wasn't established"}, "values": {"magnetic order": "antiferromagnetic"}, "vCPU_hours": 52, "longest_run": "Our DFT code, HSE06+D3 single point (16 atoms, 64 k-points, spin-polarised): 29 min on 16 vCPUs (AMD EPYC)"}, {"method": "HSE06, among a few collinear orders from r²SCAN's search", "program": "our DFT code", "qualified_as": {"magnetic order": "its energy against the other sort of order wasn't established"}, "values": {"magnetic order": "antiferromagnetic"}, "vCPU_hours": 40, "longest_run": "Our DFT code, HSE06 single point (16 atoms, 64 k-points, spin-polarised): 24 min on 16 vCPUs (AMD EPYC)"}, {"method": "HSEsol, among a few collinear orders from r²SCAN's search", "program": "our DFT code", "qualified_as": {"magnetic order": "its energy against the other sort of order wasn't established"}, "values": {"magnetic order": "antiferromagnetic"}, "vCPU_hours": 38, "longest_run": "Our DFT code, HSEsol single point (16 atoms, 64 k-points, spin-polarised): 24 min on 16 vCPUs (Intel Xeon)"}, {"method": "PBE0, among a few collinear orders from r²SCAN's search", "program": "our DFT code", "qualified_as": {"magnetic order": "its energy against the other sort of order wasn't established"}, "values": {"magnetic order": "antiferromagnetic"}, "vCPU_hours": 41, "longest_run": "Our DFT code, PBE0 single point (16 atoms, 64 k-points, spin-polarised): 29 min on 16 vCPUs (Intel Xeon)"}, {"method": "r²SCAN0, among a few collinear orders from r²SCAN's search", "program": "our DFT code", "qualified_as": {"magnetic order": "its energy against the other sort of order wasn't established"}, "values": {"magnetic order": "antiferromagnetic"}, "vCPU_hours": 54, "longest_run": "Our DFT code, r²SCAN0 relaxation (16 atoms, 64 k-points, spin-polarised, 7 steps): 42 min on 16 vCPUs (AMD EPYC)", "notes_on_the_results": {"notes": ["Its relaxed structure has space group P2_1."]}}, {"method": "r²SCANh, among a few collinear orders from r²SCAN's search", "program": "our DFT code", "qualified_as": {"magnetic order": "its energy against the other sort of order wasn't established"}, "values": {"magnetic order": "antiferromagnetic"}, "vCPU_hours": 59, "longest_run": "Our DFT code, r²SCANh relaxation (16 atoms, 64 k-points, spin-polarised, 11 steps): 52 min on 16 vCPUs (AMD EPYC)"}]}, "without_a_value": [{"methods": ["PBE+U in our DFT code"], "why": "Our set-up doesn't run it: PBE+U's Hubbard U and elements' energies were fitted to oxides, and don't hold in an alloy."}, {"methods": ["SCAN in VASP"], "why": "Our set-up doesn't run it."}]}